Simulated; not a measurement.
{"formula": "Co", "space_group": "P6_3/mmc", "property": "cell", "units": {"volume": "Å³ per atom", "a": "Å", "c": "Å"}, "notes": ["The measured volume is a single paper's, mostly at room temperature, and other papers' can differ from it by 1 or 2%.", "A calculated cell leaves out zero-point and thermal expansion, unless its method names them.", "The starting structure is a measured one from the Crystallography Open Database, with 2 atoms in the primitive cell.", "Each ground state has the lowest of a few collinear magnetic orders, which needn't be the real crystal's.", "A method without structure_from relaxed the crystal itself. Its time sums all of its runs on this crystal, with any search of magnetic orders. A method with structure_from starts from that ground state, whose runs its time leaves out, and so does one with relaxed_again_from, which then relaxes the crystal by its own method. Runs on elements and free atoms, which many crystals share, are mostly left out too. Machines differ, so like runs' times can differ severalfold. K-points are counted before symmetry."], "measured": [{"quantity": "volume", "value": 11.08, "conditions": "at an unlisted temperature", "source": "Taylor and Floyd, Acta Crystallographica, 1950; COD 9010967"}, {"quantity": "a", "value": 2.507, "conditions": "at an unlisted temperature", "source": "Taylor and Floyd, Acta Crystallographica, 1950; COD 9010967"}, {"quantity": "c", "value": 4.07, "conditions": "at an unlisted temperature", "source": "Taylor and Floyd, Acta Crystallographica, 1950; COD 9010967"}], "calculated": {"the local density approximation": [{"method": "LDA", "program": "our DFT code", "values": {"volume": 10.01, "a": 2.429, "c": 3.919}, "minus_measured": {"volume": -1.07, "a": -0.078, "c": -0.151}, "volume_above_measured_percent": -9.6, "magnetic_order": "ferromagnetic", "vCPU_hours": 0.26, "longest_run": "Our DFT code, LDA single point (2 atoms, 3,179 k-points, spin-polarised, light settings): 31 s on 4 vCPUs (Intel Xeon)"}], "GGAs": [{"method": "AM05", "program": "VASP 6.6.1", "values": {"volume": 10.34, "a": 2.455, "c": 3.963}, "minus_measured": {"volume": -0.74, "a": -0.052, "c": -0.107}, "volume_above_measured_percent": -6.7, "magnetic_order": "ferromagnetic"}, {"method": "BLYP", "program": "our DFT code", "values": {"volume": 11.35, "a": 2.532, "c": 4.089}, "minus_measured": {"volume": 0.27, "a": 0.025, "c": 0.019}, "volume_above_measured_percent": 2.5, "magnetic_order": "ferromagnetic", "vCPU_hours": 0.22, "longest_run": "Our DFT code, BLYP single point with band energies (2 atoms, 10,816 k-points, bands at 638 k-points, spin-polarised): 20 s on 4 vCPUs (Intel Xeon)"}, {"method": "PBE", "program": "our DFT code", "values": {"volume": 10.86, "a": 2.494, "c": 4.032}, "minus_measured": {"volume": -0.22, "a": -0.013, "c": -0.038}, "volume_above_measured_percent": -2.0, "magnetic_order": "ferromagnetic", "vCPU_hours": 0.24, "longest_run": "Our DFT code, PBE single point (2 atoms, 3,179 k-points, spin-polarised, light settings): 36 s on 4 vCPUs (Intel Xeon)"}, {"method": "PBEsol", "program": "our DFT code", "values": {"volume": 10.37, "a": 2.457, "c": 3.968}, "minus_measured": {"volume": -0.71, "a": -0.05, "c": -0.102}, "volume_above_measured_percent": -6.4, "magnetic_order": "ferromagnetic", "vCPU_hours": 0.29, "longest_run": "Our DFT code, PBEsol single point (2 atoms, 3,179 k-points, spin-polarised, light settings): 33 s on 4 vCPUs (Intel Xeon)"}, {"method": "revPBE", "program": "our DFT code", "values": {"volume": 11.08, "a": 2.511, "c": 4.061}, "minus_measured": {"volume": 0.0, "a": 0.004, "c": -0.009}, "volume_above_measured_percent": 0.1, "magnetic_order": "ferromagnetic", "vCPU_hours": 0.21, "longest_run": "Our DFT code, revPBE single point with band energies (2 atoms, 10,816 k-points, bands at 638 k-points, spin-polarised): 21 s on 4 vCPUs (Intel Xeon)"}, {"method": "RPBE", "program": "our DFT code", "values": {"volume": 11.17, "a": 2.517, "c": 4.072}, "minus_measured": {"volume": 0.09, "a": 0.01, "c": 0.002}, "volume_above_measured_percent": 0.9, "magnetic_order": "ferromagnetic", "vCPU_hours": 0.26, "longest_run": "Our DFT code, RPBE relaxation (4 atoms, 5,408 k-points, spin-polarised, 8 steps): 25 s on 16 vCPUs (Intel Xeon)"}, {"method": "PBEsol, at 300 K with vibrations, on the crystal relaxed again in that", "program": "Our DFT code; the learned potential PET-OMat", "relaxed_again_from": "r²SCAN", "calculation": "quasi-harmonic phonons", "magnetic_order_of_its_ground_state": "ferromagnetic", "notes": ["Learned potentials only chose its wavevectors and screened its stability."], "values": {"volume": 10.49}, "details": {"volume": "and 10.37 without them"}, "minus_measured": {"volume": -0.59}, "vCPU_hours": 4.5, "longest_run": "Our DFT code, PBEsol single point (8 atoms, 392 k-points, spin-polarised): 56 s on 4 vCPUs (Intel Xeon)"}], "GGAs with dispersion forces": [{"method": "BEEF-vdW", "program": "VASP 6.6.1", "values": {"volume": 11.08, "a": 2.511, "c": 4.058}, "minus_measured": {"volume": 0.0, "a": 0.004, "c": -0.012}, "volume_above_measured_percent": 0.0, "magnetic_order": "ferromagnetic"}, {"method": "optB86b-vdW", "program": "VASP 6.6.1", "values": {"volume": 10.58, "a": 2.473, "c": 3.995}, "minus_measured": {"volume": -0.5, "a": -0.034, "c": -0.075}, "volume_above_measured_percent": -4.5, "magnetic_order": "ferromagnetic"}, {"method": "optB88-vdW", "program": "VASP 6.6.1", "values": {"volume": 10.77, "a": 2.488, "c": 4.018}, "minus_measured": {"volume": -0.31, "a": -0.019, "c": -0.052}, "volume_above_measured_percent": -2.8, "magnetic_order": "ferromagnetic"}, {"method": "PBE+D3", "program": "our DFT code", "values": {"volume": 10.54, "a": 2.47, "c": 3.991}, "minus_measured": {"volume": -0.54, "a": -0.037, "c": -0.079}, "volume_above_measured_percent": -4.8, "magnetic_order": "ferromagnetic", "vCPU_hours": 0.27, "longest_run": "Our DFT code, PBE+D3 single point (8 atoms, 1,100 k-points, spin-polarised, light settings): 22 s on 4 vCPUs (Intel Xeon)"}, {"method": "rev-vdW-DF2", "program": "VASP 6.6.1", "values": {"volume": 10.62, "a": 2.476, "c": 4}, "minus_measured": {"volume": -0.46, "a": -0.031, "c": -0.07}, "volume_above_measured_percent": -4.2, "magnetic_order": "ferromagnetic"}, {"method": "revPBE+D3", "program": "our DFT code", "values": {"volume": 10.45, "a": 2.463, "c": 3.981}, "minus_measured": {"volume": -0.63, "a": -0.044, "c": -0.089}, "volume_above_measured_percent": -5.6, "magnetic_order": "ferromagnetic", "vCPU_hours": 0.29, "longest_run": "Our DFT code, revPBE+D3 single point (2 atoms, 3,179 k-points, spin-polarised, light settings): 34 s on 4 vCPUs (Intel Xeon)"}, {"method": "rVV10", "program": "VASP 6.6.1", "values": {"volume": 10.99, "a": 2.504, "c": 4.049}, "minus_measured": {"volume": -0.09, "a": -0.003, "c": -0.021}, "volume_above_measured_percent": -0.8, "magnetic_order": "ferromagnetic"}, {"method": "vdW-DF-cx", "program": "VASP 6.6.1", "values": {"volume": 10.45, "a": 2.463, "c": 3.977}, "minus_measured": {"volume": -0.63, "a": -0.044, "c": -0.093}, "volume_above_measured_percent": -5.7, "magnetic_order": "ferromagnetic"}, {"method": "vdW-DF2", "program": "VASP 6.6.1", "values": {"volume": 11.65, "a": 2.554, "c": 4.122}, "minus_measured": {"volume": 0.57, "a": 0.047, "c": 0.052}, "volume_above_measured_percent": 5.1, "magnetic_order": "ferromagnetic"}, {"method": "vdW-DF3-opt2", "program": "VASP 6.6.1", "values": {"volume": 10.58, "a": 2.473, "c": 3.995}, "minus_measured": {"volume": -0.5, "a": -0.034, "c": -0.075}, "volume_above_measured_percent": -4.5, "magnetic_order": "ferromagnetic"}], "meta-GGAs": [{"method": "LAK", "program": "VASP 6.6.1", "values": {"volume": 11.4, "a": 2.528, "c": 4.122}, "minus_measured": {"volume": 0.32, "a": 0.021, "c": 0.052}, "volume_above_measured_percent": 3.0, "magnetic_order": "ferromagnetic"}, {"method": "MS2", "program": "VASP 6.6.1", "notes": ["In our tests on magnetic metals, MS2's runs in VASP on one structure settled in states up to 0.17 eV per atom apart."], "values": {"volume": 10.73, "a": 2.464, "c": 4.08}, "minus_measured": {"volume": -0.35, "a": -0.043, "c": 0.01}, "volume_above_measured_percent": -3.2, "magnetic_order": "antiferromagnetic"}, {"method": "OFR2", "program": "VASP 6.6.1", "values": {"volume": 10.4, "a": 2.458, "c": 3.976}, "minus_measured": {"volume": -0.68, "a": -0.049, "c": -0.094}, "volume_above_measured_percent": -6.1, "magnetic_order": "ferromagnetic"}, {"method": "revTPSS", "program": "VASP 6.6.1", "values": {"volume": 10.37, "a": 2.455, "c": 3.973}, "minus_measured": {"volume": -0.71, "a": -0.052, "c": -0.097}, "volume_above_measured_percent": -6.4, "magnetic_order": "ferromagnetic"}, {"method": "r²SCAN", "program": "our DFT code", "values": {"volume": 10.62, "a": 2.471, "c": 4.018}, "minus_measured": {"volume": -0.46, "a": -0.036, "c": -0.052}, "volume_above_measured_percent": -4.1, "magnetic_order": "ferromagnetic", "vCPU_hours": 0.42, "longest_run": "Our DFT code, r²SCAN single point with band energies (2 atoms, 12,393 k-points, bands at 638 k-points, spin-polarised): 31 s on 4 vCPUs (Intel Xeon Platinum 8259CL)"}, {"method": "r²SCAN", "program": "VASP 6.6.1", "values": {"volume": 10.59, "a": 2.467, "c": 4.017}, "minus_measured": {"volume": -0.49, "a": -0.04, "c": -0.053}, "volume_above_measured_percent": -4.4, "magnetic_order": "ferromagnetic"}, {"method": "r²SCAN+D3", "program": "our DFT code", "values": {"volume": 10.49, "a": 2.461, "c": 3.998}, "minus_measured": {"volume": -0.59, "a": -0.046, "c": -0.072}, "volume_above_measured_percent": -5.3, "magnetic_order": "ferromagnetic", "vCPU_hours": 0.47, "longest_run": "Our DFT code, r²SCAN+D3 single point with band energies (2 atoms, 12,393 k-points, bands at 695 k-points, spin-polarised): 21 s on 4 vCPUs (Intel Xeon)"}, {"method": "r²SCAN+D4", "program": "our DFT code", "values": {"volume": 10.54, "a": 2.465, "c": 4.005}, "minus_measured": {"volume": -0.54, "a": -0.042, "c": -0.065}, "volume_above_measured_percent": -4.9, "magnetic_order": "ferromagnetic", "vCPU_hours": 0.44, "longest_run": "Our DFT code, r²SCAN+D4 single point with band energies (2 atoms, 12,393 k-points, bands at 638 k-points, spin-polarised): 20 s on 4 vCPUs (Intel Xeon)"}, {"method": "r²SCAN+rVV10", "program": "our DFT code", "values": {"volume": 10.52, "a": 2.464, "c": 4.004}, "minus_measured": {"volume": -0.56, "a": -0.043, "c": -0.066}, "volume_above_measured_percent": -5.0, "magnetic_order": "ferromagnetic", "vCPU_hours": 0.43, "longest_run": "Our DFT code, r²SCAN+rVV10 single point with band energies (2 atoms, 12,393 k-points, bands at 638 k-points, spin-polarised): 25 s on 4 vCPUs (Intel Xeon)"}, {"method": "r²SCAN, at 300 K with vibrations", "program": "Our DFT code; the learned potential PET-OMat", "structure_from": "r²SCAN", "calculation": "quasi-harmonic phonons", "magnetic_order_of_its_ground_state": "ferromagnetic", "notes": ["Learned potentials only chose its wavevectors and screened its stability."], "values": {"volume": 10.8}, "details": {"volume": "and 10.62 without them"}, "minus_measured": {"volume": -0.28}, "vCPU_hours": 6.9, "longest_run": "Our DFT code, r²SCAN single point (12 atoms, 245 k-points, spin-polarised): 2.0 min on 16 vCPUs (Intel Xeon)"}], "hybrid functionals": [{"method": "B3LYP", "program": "our DFT code", "values": {"volume": 11.08, "a": 2.515, "c": 4.046}, "minus_measured": {"volume": 0.0, "a": 0.008, "c": -0.024}, "volume_above_measured_percent": 0.1, "magnetic_order": "ferromagnetic", "vCPU_hours": 17, "longest_run": "Our DFT code, B3LYP relaxation (4 atoms, 1,280 k-points, spin-polarised, 8 steps): 20 min on 16 vCPUs (AMD EPYC)"}, {"method": "HSE06", "program": "our DFT code", "values": {"volume": 12.08, "a": 2.499, "c": 4.468}, "minus_measured": {"volume": 1.0, "a": -0.008, "c": 0.398}, "volume_above_measured_percent": 9.0, "magnetic_order": "ferromagnetic", "vCPU_hours": 22, "longest_run": "Our DFT code, HSE06 relaxation (4 atoms, 1,280 k-points, spin-polarised, 10 steps): 32 min on 16 vCPUs (Intel Xeon)"}, {"method": "HSE06+D3", "program": "our DFT code", "values": {"volume": 11.33, "a": 2.451, "c": 4.359}, "minus_measured": {"volume": 0.25, "a": -0.056, "c": 0.289}, "volume_above_measured_percent": 2.3, "magnetic_order": "ferromagnetic", "vCPU_hours": 17, "longest_run": "Our DFT code, HSE06+D3 relaxation (2 atoms, 2,560 k-points, spin-polarised, 15 steps): 22 min on 16 vCPUs (AMD EPYC)"}, {"method": "HSEsol", "program": "our DFT code", "values": {"volume": 10.48, "a": 2.434, "c": 4.085}, "minus_measured": {"volume": -0.6, "a": -0.073, "c": 0.015}, "volume_above_measured_percent": -5.4, "magnetic_order": "ferromagnetic", "vCPU_hours": 13, "longest_run": "Our DFT code, HSEsol relaxation (2 atoms, 2,560 k-points, spin-polarised, 9 steps): 23 min on 16 vCPUs (AMD EPYC)"}, {"method": "PBE0", "program": "our DFT code", "values": {"volume": 12.68, "a": 2.67, "c": 4.11}, "minus_measured": {"volume": 1.6, "a": 0.163, "c": 0.04}, "volume_above_measured_percent": 14.5, "magnetic_order": "antiferromagnetic", "vCPU_hours": 30, "longest_run": "Our DFT code, PBE0 relaxation (4 atoms, 1,280 k-points, spin-polarised, 8 steps): 38 min on 16 vCPUs (AMD EPYC)"}, {"method": "r²SCAN0", "program": "our DFT code", "values": {"volume": 12.83, "a": 2.673, "c": 4.147}, "minus_measured": {"volume": 1.75, "a": 0.166, "c": 0.077}, "volume_above_measured_percent": 15.8, "magnetic_order": "antiferromagnetic", "vCPU_hours": 32, "longest_run": "Our DFT code, r²SCAN0 relaxation (4 atoms, 1,280 k-points, spin-polarised, 8 steps): 36 min on 16 vCPUs (AMD EPYC)"}, {"method": "r²SCANh", "program": "our DFT code", "values": {"volume": 10.62, "a": 2.463, "c": 4.045}, "minus_measured": {"volume": -0.46, "a": -0.044, "c": -0.025}, "volume_above_measured_percent": -4.1, "magnetic_order": "ferromagnetic", "vCPU_hours": 10, "longest_run": "Our DFT code, r²SCANh relaxation (4 atoms, 1,280 k-points, spin-polarised, 5 steps): 16 min on 16 vCPUs (Intel Xeon)"}]}, "without_a_value": [{"methods": ["PBE+U in our DFT code"], "why": "Our set-up doesn't run it: PBE+U's Hubbard U and elements' energies were fitted to oxides, and don't hold in an alloy."}, {"methods": ["SCAN in VASP"], "why": "Our set-up doesn't run it."}, {"methods": ["AFQMC on the volume, on r²SCAN in our DFT code"], "why": "Our set-up doesn't run it: As it's set up here, AFQMC walks closed shells at one k-point, so it takes only an insulator without moments, and this crystal isn't one."}]}